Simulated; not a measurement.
{"formula": "PtS", "space_group": "P4_2/mmc", "property": "formation and cohesive energy", "units": {"formation energy": "eV per atom", "cohesive energy": "eV per atom"}, "notes": ["A measured enthalpy of formation is usually for about 298 K, and from the elements in their standard states. It includes zero-point motion and the heat that the compound and its elements take up from 0 K, which a calculated formation energy leaves out.", "The measured volume is a single paper's, mostly at room temperature, and other papers' can differ from it by 1 or 2%.", "The starting structure is a measured one from the Crystallography Open Database, with 4 atoms in the primitive cell.", "A method without structure_from relaxed the crystal itself. Its time sums all of its runs on this crystal, with any search of magnetic orders. A method with structure_from starts from that ground state, whose runs its time leaves out, and so does one with relaxed_again_from, which then relaxes the crystal by its own method. Runs on elements and free atoms, which many crystals share, are mostly left out too. Machines differ, so like runs' times can differ severalfold. K-points are counted before symmetry."], "measured": [{"quantity": "enthalpy of formation", "value": -0.42, "conditions": "at 298 K, taken here to be of the form with space group P4_2/mmc", "source": "quoted by Stevanović et al., Physical Review B, 2012"}, {"quantity": "cohesive energy", "value": 4.79, "conditions": "as an enthalpy, which we made from the first enthalpy of formation above and the elements' measured enthalpies of atomisation at 298 K", "source": "for the elements, Li, A Compendium of Geochemistry, 2000, Table I-2, mostly from the NBS tables of 1982; Cox et al., CODATA Key Values for Thermodynamics, 1989", "remark": "Vibrations, and the free atoms' spin–orbit coupling, usually put such a value below the cohesive energy that is calculated without them, most of all with light or with heavy elements."}], "calculated": {"learned potentials": [{"method": "MACE-MPA-0 (a learned potential that was trained on PBE), at its own relaxed structure and not DFT's", "program": "UPET 0.3.1; MACE 0.3.16; ASE 3.30", "values": {"formation energy": -0.419}, "minus_measured": {"formation energy": 0.001}, "vCPU_hours": 0.4, "longest_run": "The learned potentials MACE-MPA-0, PET-MAD, PET-OMat and PET-OMATPES, relaxation in each (32 atoms): 1.9 min on 4 vCPUs (AMD EPYC)", "time_is_shared_with": ["PET-MAD", "PET-OMATPES", "PET-OMat"]}, {"method": "PET-MAD (a learned potential that was trained on r²SCAN), at its own relaxed structure and not DFT's", "program": "UPET 0.3.1; MACE 0.3.16; ASE 3.30", "values": {"formation energy": -0.54}, "minus_measured": {"formation energy": -0.12}, "vCPU_hours": 0.4, "longest_run": "The learned potentials MACE-MPA-0, PET-MAD, PET-OMat and PET-OMATPES, relaxation in each (32 atoms): 1.9 min on 4 vCPUs (AMD EPYC)", "time_is_shared_with": ["PET-OMATPES", "PET-OMat", "MACE-MPA-0"]}, {"method": "PET-OMat (a learned potential that was trained on PBE), at its own relaxed structure and not DFT's", "program": "UPET 0.3.1; MACE 0.3.16; ASE 3.30", "values": {"formation energy": -0.425}, "minus_measured": {"formation energy": -0.005}, "vCPU_hours": 0.4, "longest_run": "The learned potentials MACE-MPA-0, PET-MAD, PET-OMat and PET-OMATPES, relaxation in each (32 atoms): 1.9 min on 4 vCPUs (AMD EPYC)", "time_is_shared_with": ["PET-MAD", "PET-OMATPES", "MACE-MPA-0"]}, {"method": "PET-OMATPES (a learned potential that was trained on r²SCAN), at its own relaxed structure and not DFT's", "program": "UPET 0.3.1; MACE 0.3.16; ASE 3.30", "values": {"formation energy": -0.536}, "minus_measured": {"formation energy": -0.116}, "vCPU_hours": 0.4, "longest_run": "The learned potentials MACE-MPA-0, PET-MAD, PET-OMat and PET-OMATPES, relaxation in each (32 atoms): 1.9 min on 4 vCPUs (AMD EPYC)", "time_is_shared_with": ["PET-MAD", "PET-OMat", "MACE-MPA-0"]}], "the local density approximation": [{"method": "LDA", "program": "our DFT code", "notes": ["Its PAW files were made for PBE, and in tests two programs' LDA formation energies typically differed by 0.01 eV per atom, and by 0.02 in oxides."], "values": {"formation energy": -0.489}, "minus_measured": {"formation energy": -0.069}, "volume_above_measured_percent": -2.3, "vCPU_hours": 0.02, "longest_run": "Our DFT code, LDA relaxation (4 atoms, 294 k-points, 4 steps): 6 s on 4 vCPUs (AMD EPYC)"}], "GGAs": [{"method": "BLYP", "program": "our DFT code", "values": {"formation energy": -0.466}, "minus_measured": {"formation energy": -0.046}, "volume_above_measured_percent": 10.0, "vCPU_hours": 0.03, "longest_run": "Our DFT code, BLYP relaxation (4 atoms, 294 k-points, 5 steps): 13 s on 4 vCPUs (AMD EPYC)"}, {"method": "PBE", "program": "VASP 6.6.1", "values": {"formation energy": -0.432}, "minus_measured": {"formation energy": -0.012}, "volume_above_measured_percent": 4.0}, {"method": "PBE", "program": "our DFT code", "values": {"formation energy": -0.439}, "minus_measured": {"formation energy": -0.019}, "volume_above_measured_percent": 3.8, "vCPU_hours": 0.02, "longest_run": "Our DFT code, PBE relaxation (4 atoms, 294 k-points, 4 steps): 7 s on 4 vCPUs (AMD EPYC)"}, {"method": "PBEsol", "program": "our DFT code", "values": {"formation energy": -0.462}, "minus_measured": {"formation energy": -0.042}, "volume_above_measured_percent": -0.3, "vCPU_hours": 0.024, "longest_run": "Our DFT code, PBEsol single point (4 atoms, 128 k-points, spin-polarised): 5 s on 4 vCPUs (AMD EPYC)"}, {"method": "PBEsol", "program": "VASP 6.6.1", "values": {"formation energy": -0.455}, "minus_measured": {"formation energy": -0.035}, "volume_above_measured_percent": -0.1}, {"method": "revPBE", "program": "our DFT code", "values": {"formation energy": -0.387}, "minus_measured": {"formation energy": 0.033}, "volume_above_measured_percent": 5.5, "vCPU_hours": 0.016, "longest_run": "Our DFT code, revPBE relaxation (4 atoms, 294 k-points, 5 steps): 4 s on 4 vCPUs (AMD EPYC)"}, {"method": "RPBE", "program": "our DFT code", "values": {"formation energy": -0.381}, "minus_measured": {"formation energy": 0.039}, "volume_above_measured_percent": 6.2, "vCPU_hours": 0.016, "longest_run": "Our DFT code, RPBE single point (4 atoms, 128 k-points, spin-polarised): 4 s on 4 vCPUs (AMD EPYC)"}], "GGAs with dispersion forces": [{"method": "BEEF-vdW", "program": "VASP 6.6.1", "values": {"formation energy": -0.407}, "minus_measured": {"formation energy": 0.013}, "volume_above_measured_percent": 5.4, "notes_on_the_results": {"notes": ["Its formation energy is from fcc Pt (space group Fm-3m, ferromagnetic in BEEF-vdW, unlike the real metal) and orthorhombic S₈ (space group Fddd)."]}}, {"method": "optB86b-vdW", "program": "VASP 6.6.1", "values": {"formation energy": -0.422}, "minus_measured": {"formation energy": -0.002}, "volume_above_measured_percent": 2.0}, {"method": "optB88-vdW", "program": "VASP 6.6.1", "values": {"formation energy": -0.449}, "minus_measured": {"formation energy": -0.029}, "volume_above_measured_percent": 4.1}, {"method": "PBE+D3", "program": "our DFT code", "values": {"formation energy": -0.424}, "minus_measured": {"formation energy": -0.004}, "volume_above_measured_percent": 0.4, "vCPU_hours": 0.021, "longest_run": "Our DFT code, PBE+D3 single point (4 atoms, 128 k-points, spin-polarised): 4 s on 4 vCPUs (AMD EPYC)"}, {"method": "rev-vdW-DF2", "program": "VASP 6.6.1", "values": {"formation energy": -0.432}, "minus_measured": {"formation energy": -0.012}, "volume_above_measured_percent": 2.3}, {"method": "revPBE+D3", "program": "our DFT code", "values": {"formation energy": -0.391}, "minus_measured": {"formation energy": 0.029}, "volume_above_measured_percent": -1.2, "vCPU_hours": 0.024, "longest_run": "Our DFT code, revPBE+D3 single point (4 atoms, 128 k-points, spin-polarised): 5 s on 4 vCPUs (AMD EPYC)"}, {"method": "rVV10", "program": "VASP 6.6.1", "values": {"formation energy": -0.437}, "minus_measured": {"formation energy": -0.017}, "volume_above_measured_percent": 6.2}, {"method": "vdW-DF-cx", "program": "VASP 6.6.1", "values": {"formation energy": -0.41}, "minus_measured": {"formation energy": 0.01}, "volume_above_measured_percent": 0.6}, {"method": "vdW-DF2", "program": "VASP 6.6.1", "values": {"formation energy": -0.485}, "minus_measured": {"formation energy": -0.065}, "volume_above_measured_percent": 13.0}, {"method": "vdW-DF3-opt2", "program": "VASP 6.6.1", "values": {"formation energy": -0.437}, "minus_measured": {"formation energy": -0.017}, "volume_above_measured_percent": 1.9}, {"method": "BEEF-vdW, with its ensemble's spread", "program": "VASP 6.6.1", "relaxed_again_from": "r²SCAN", "uncertainty_of_the_calculation": {"formation energy": 0.12}, "values": {"formation energy": -0.407}, "minus_measured": {"formation energy": 0.013}}], "meta-GGAs": [{"method": "LAK", "program": "VASP 6.6.1", "notes": ["Its formation energy is from fcc Pt (space group Fm-3m, ferromagnetic in LAK, unlike the real metal) and orthorhombic S₈ (space group Fddd)."], "values": {"formation energy": -0.641}, "minus_measured": {"formation energy": -0.221}, "volume_above_measured_percent": 5.8}, {"method": "MS2", "program": "VASP 6.6.1", "values": {"formation energy": -0.308}, "minus_measured": {"formation energy": 0.112}, "volume_above_measured_percent": 0.7}, {"method": "OFR2", "program": "VASP 6.6.1", "notes": ["In our tests this functional took one or more elements, which it isn't run on, to energies that seem too low by over 0.1 eV per atom. A compound could do the same."], "values": {"formation energy": -0.464}, "minus_measured": {"formation energy": -0.044}, "volume_above_measured_percent": 0.7}, {"method": "revTPSS", "program": "VASP 6.6.1", "notes": ["In our tests this functional took one or more elements, which it isn't run on, to energies that seem too low by over 0.1 eV per atom. A compound could do the same."], "values": {"formation energy": -0.239}, "minus_measured": {"formation energy": 0.181}, "volume_above_measured_percent": 1.2}, {"method": "r²SCAN", "program": "our DFT code", "values": {"formation energy": -0.545, "cohesive energy": 4.86}, "minus_measured": {"formation energy": -0.125, "cohesive energy": 0.07}, "volume_above_measured_percent": 1.7, "vCPU_hours": 0.039, "longest_run": "Our DFT code, r²SCAN single point with band energies (4 atoms, 294 k-points, bands at 167 k-points): 6 s on 4 vCPUs (Intel Xeon)"}, {"method": "r²SCAN", "program": "VASP 6.6.1", "values": {"formation energy": -0.55, "cohesive energy": 4.84}, "minus_measured": {"formation energy": -0.13, "cohesive energy": 0.05}, "volume_above_measured_percent": 1.6}, {"method": "r²SCAN", "program": "ABINIT 10.8.3", "values": {"formation energy": -0.518}, "minus_measured": {"formation energy": -0.098}, "volume_above_measured_percent": 2.3}, {"method": "r²SCAN+D3", "program": "our DFT code", "values": {"formation energy": -0.531}, "minus_measured": {"formation energy": -0.111}, "volume_above_measured_percent": 0.2, "vCPU_hours": 0.031, "longest_run": "Our DFT code, r²SCAN+D3 relaxation (4 atoms, 294 k-points, 4 steps): 6 s on 4 vCPUs (AMD EPYC)"}, {"method": "r²SCAN+D4", "program": "our DFT code", "values": {"formation energy": -0.548}, "minus_measured": {"formation energy": -0.128}, "volume_above_measured_percent": 0.7, "vCPU_hours": 0.03, "longest_run": "Our DFT code, r²SCAN+D4 relaxation (4 atoms, 294 k-points, 4 steps): 9 s on 4 vCPUs (AMD EPYC)"}, {"method": "r²SCAN+rVV10", "program": "our DFT code", "values": {"formation energy": -0.518, "cohesive energy": 5.12}, "minus_measured": {"formation energy": -0.098, "cohesive energy": 0.33}, "volume_above_measured_percent": 0.5, "vCPU_hours": 0.052, "longest_run": "Our DFT code, r²SCAN+rVV10 relaxation (4 atoms, 294 k-points, 4 steps): 13 s on 4 vCPUs (AMD EPYC)"}, {"method": "r²SCAN-L", "program": "VASP 6.6.1", "notes": ["In our tests this functional took one or more elements, which it isn't run on, to energies that seem too low by over 0.1 eV per atom. A compound could do the same."], "values": {"formation energy": -0.495}, "minus_measured": {"formation energy": -0.075}, "volume_above_measured_percent": 3.7}, {"method": "SCAN", "program": "VASP 6.6.1", "notes": ["Its formation energy is from fcc Pt (space group Fm-3m, ferromagnetic in SCAN, unlike the real metal) and orthorhombic S₈ (space group Fddd)."], "values": {"formation energy": -0.584}, "minus_measured": {"formation energy": -0.164}, "volume_above_measured_percent": -0.1}, {"method": "r²SCAN+rVV10, corrected for spin–orbit coupling", "program": "our DFT code", "structure_from": "r²SCAN+rVV10", "spin_orbit_shift_from": {"formation energy": "r²SCAN+rVV10+SOC in our DFT code", "cohesive energy": "r²SCAN+rVV10+SOC in our DFT code"}, "values": {"formation energy": -0.489, "cohesive energy": 4.81}, "minus_measured": {"formation energy": -0.069, "cohesive energy": 0.02}, "vCPU_hours": 0.011, "longest_run": "Our DFT code, r²SCAN+rVV10+SOC single point with band energies (4 atoms, 150 k-points, bands at 12 k-points): 10 s on 4 vCPUs (AMD EPYC)"}, {"method": "r²SCAN, corrected for spin–orbit coupling", "program": "our DFT code", "structure_from": "r²SCAN", "spin_orbit_shift_from": {"formation energy": "r²SCAN+SOC in our DFT code", "cohesive energy": "r²SCAN+SOC in our DFT code"}, "values": {"formation energy": -0.517, "cohesive energy": 4.56}, "minus_measured": {"formation energy": -0.097, "cohesive energy": -0.23}, "vCPU_hours": 0.01, "longest_run": "Our DFT code, r²SCAN+SOC single point with band energies (4 atoms, 150 k-points, bands at 12 k-points): 9 s on 4 vCPUs (Intel Xeon)"}], "hybrid functionals": [{"method": "B3LYP", "program": "our DFT code", "values": {"formation energy": -0.643}, "minus_measured": {"formation energy": -0.223}, "volume_above_measured_percent": 6.7, "vCPU_hours": 0.75, "longest_run": "Our DFT code, B3LYP single point (4 atoms, 128 k-points, spin-polarised): 58 s on 16 vCPUs (AMD EPYC)", "notes_on_the_results": {"notes": ["Its formation energy is from fcc Pt (space group Fm-3m, ferromagnetic in the lowest state that our search found in B3LYP, unlike the real metal) and orthorhombic S₈ (space group Fddd)."]}}, {"method": "HSE06", "program": "our DFT code", "notes": ["Its formation energy is from fcc Pt (space group Fm-3m, ferromagnetic in the lowest state that our search found in HSE06, unlike the real metal; the moments lower it by about 40 meV per atom) and orthorhombic S₈ (space group Fddd)."], "values": {"formation energy": -0.624}, "minus_measured": {"formation energy": -0.204}, "volume_above_measured_percent": 1.4, "vCPU_hours": 0.41, "longest_run": "Our DFT code, HSE06 single point (4 atoms, 128 k-points, spin-polarised): 27 s on 16 vCPUs (Intel Xeon)"}, {"method": "HSE06", "program": "VASP 6.6.1", "notes": ["Its formation energy is from fcc Pt (space group Fm-3m, ferromagnetic in the lowest state that our search found in HSE06, unlike the real metal; the moments lower it by about 40 meV per atom) and orthorhombic S₈ (space group Fddd)."], "values": {"formation energy": -0.626}, "minus_measured": {"formation energy": -0.206}, "volume_above_measured_percent": 1.3}, {"method": "HSE06+D3", "program": "our DFT code", "values": {"formation energy": -0.567}, "minus_measured": {"formation energy": -0.147}, "volume_above_measured_percent": -2.1, "vCPU_hours": 0.67, "longest_run": "Our DFT code, HSE06+D3 relaxation (4 atoms, 128 k-points, 4 steps): 49 s on 16 vCPUs (AMD EPYC)", "notes_on_the_results": {"notes": ["Its formation energy is from fcc Pt (space group Fm-3m, ferromagnetic in the lowest state that our search found in HSE06+D3, unlike the real metal; the moments lower it by about 40 meV per atom) and orthorhombic S₈ (space group Fddd)."]}}, {"method": "HSEsol", "program": "our DFT code", "values": {"formation energy": -0.647}, "minus_measured": {"formation energy": -0.227}, "volume_above_measured_percent": -1.0, "vCPU_hours": 0.45, "longest_run": "Our DFT code, HSEsol relaxation (4 atoms, 128 k-points, 4 steps): 23 s on 16 vCPUs (AMD EPYC)", "notes_on_the_results": {"notes": ["Its formation energy is from fcc Pt (space group Fm-3m, ferromagnetic in the lowest state that our search found in HSEsol, unlike the real metal) and orthorhombic S₈ (space group Fddd)."]}}, {"method": "PBE0", "program": "our DFT code", "values": {"formation energy": -0.647}, "minus_measured": {"formation energy": -0.227}, "volume_above_measured_percent": 1.5, "vCPU_hours": 0.44, "longest_run": "Our DFT code, PBE0 relaxation (4 atoms, 128 k-points, 4 steps): 24 s on 16 vCPUs (AMD EPYC)", "notes_on_the_results": {"notes": ["Its formation energy is from fcc Pt (space group Fm-3m, ferromagnetic in the lowest state that our search found in PBE0, unlike the real metal) and orthorhombic S₈ (space group Fddd)."]}}, {"method": "r²SCANh", "program": "our DFT code", "values": {"formation energy": -0.618}, "minus_measured": {"formation energy": -0.198}, "volume_above_measured_percent": 1.1, "vCPU_hours": 0.5, "longest_run": "Our DFT code, r²SCANh single point (4 atoms, 128 k-points, spin-polarised): 26 s on 16 vCPUs (AMD EPYC)", "notes_on_the_results": {"notes": ["Its formation energy is from fcc Pt (space group Fm-3m, ferromagnetic in the lowest state that our search found in r²SCANh, unlike the real metal) and orthorhombic S₈ (space group Fddd)."]}}, {"method": "HSE06, corrected for spin–orbit coupling", "program": "our DFT code", "structure_from": "HSE06", "spin_orbit_shift_from": {"formation energy": "r²SCAN+SOC in our DFT code"}, "notes": ["Its formation energy is from fcc Pt (space group Fm-3m, ferromagnetic in the lowest state that our search found in HSE06, unlike the real metal; the moments lower it by about 40 meV per atom) and orthorhombic S₈ (space group Fddd)."], "values": {"formation energy": -0.595}, "minus_measured": {"formation energy": -0.175}, "vCPU_hours": 0.11, "longest_run": "Our DFT code, HSE06+SOC single point with band energies (4 atoms, 75 k-points, bands at 2 k-points): 24 s on 16 vCPUs (AMD EPYC)"}], "the RPA": [{"method": "RPA", "program": "VASP 6.6.1", "structure_from": "r²SCAN", "uncertainty_of_the_calculation": {"formation energy": 0.03, "cohesive energy": 0.14}, "notes": ["The RPA's orbitals, r²SCAN's and not PBEsol's, were chosen here partly because they matched measured energies and volumes slightly better, in tests that may have included this crystal."], "values": {"formation energy": -0.43, "cohesive energy": 4.59}, "minus_measured": {"formation energy": -0.01, "cohesive energy": -0.2}}], "quantum Monte Carlo and coupled clusters": [{"method": "AFQMC", "program": "Our DFT code; VASP 6.6.1", "structure_from": "r²SCAN", "uncertainty_of_the_calculation": {"cohesive energy": 0.17}, "notes": ["Our DFT code calculated the energy by auxiliary-field quantum Monte Carlo (AFQMC) for the structure that r²SCAN relaxed, in a supercell of 8 atoms at one k-point, with a basis made from PBEsol's orbitals. VASP carried it to the infinite crystal by the random-phase approximation (RPA) on Hartree–Fock orbitals."], "values": {"cohesive energy": 4.99}, "minus_measured": {"cohesive energy": 0.2}}, {"method": "diffusion Monte Carlo", "program": "QMCPACK 4.4.0; Quantum ESPRESSO 7.5", "structure_from": "r²SCAN", "uncertainty_of_the_calculation": {"cohesive energy": 0.08}, "notes": ["In our tests, compounds of Nb, Mo, Rh, Pd, W and Pt were bound too weakly, by up to 1.5 eV for each such atom, so the cohesive energy of PtS may be up to 0.75 eV per atom too low, beyond its error.", "Spin–orbit coupling, which is left out, lowers the free atoms by about 0.28 eV per atom, by measured or calculated levels, so the cohesive energy of PtS is too high by up to about that much, here and in a functional alike."], "values": {"cohesive energy": 4.65}, "minus_measured": {"cohesive energy": -0.14}}]}, "without_a_value": [{"methods": ["AM05 in VASP"], "why": "It ran, and gave no value of this that we count. Its report says: Elemental S couldn't be calculated in AM05, so there is no formation energy."}]}